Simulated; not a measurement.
{"formula": "EuS", "space_group": "Fm-3m", "property": "effective moment of the f ion", "units": {"effective moment of the f ion": "μB"}, "notes": ["The starting structure is a measured one from the Crystallography Open Database, with 2 atoms in the primitive cell.", "Each ground state has the lowest of a few collinear magnetic orders, which needn't be the real crystal's.", "A method without structure_from relaxed the crystal itself. Its time sums all of its runs on this crystal, with any search of magnetic orders. A method with structure_from starts from that ground state, whose runs its time leaves out, and so does one with relaxed_again_from, which then relaxes the crystal by its own method. Runs on elements and free atoms, which many crystals share, are mostly left out too. Machines differ, so like runs' times can differ severalfold. K-points are counted before symmetry."], "measured": [{"quantity": "effective moment of the f ion", "value": 7.9, "conditions": "on a single crystal", "source": "quoted by Li et al., Molecules, 2022"}], "calculated": {"other methods": [{"method": "the free ion's multiplets, at 300 K", "program": "Elk 10.2.4; Quantum ESPRESSO 7.5 for the free ion's tabulated level and orbital", "structure_from": "r²SCAN+rVV10", "calculation": "the Hubbard-I limit", "magnetic_order_of_its_ground_state": "ferromagnetic", "notes": ["The ground state's runs didn't search the filling of the open d or f shell, so a state of lower energy, perhaps with a gap, may have been missed."], "caution": "Some of these results are doubtful; see the notes after them.", "values": {"effective moment of the f ion": 7.91}, "minus_measured": {"effective moment of the f ion": 0.01}, "vCPU_hours": 0.024, "longest_run": "Elk, PBEsol all-electron ground state with f electrons in the core (2 atoms): 11 s on 4 vCPUs (AMD EPYC)", "notes_on_the_results": {"notes": ["The smallest gap is probably that from 4f to the empty bands, here 1.3 eV."]}}]}, "notes_on_the_results": {"notes": ["A measured effective moment comes from a fit, which the crystal field, mixed valence and the conduction electrons all shift from the free ion's."]}}